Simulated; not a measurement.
{"formula": "Cu3N", "space_group": "Pm-3m", "property": "formation and cohesive energy", "units": {"formation energy": "eV per atom", "cohesive energy": "eV per atom"}, "notes": ["A measured enthalpy of formation is usually for about 298 K, and from the elements in their standard states. It includes zero-point motion and the heat that the compound and its elements take up from 0 K, which a calculated formation energy leaves out.", "The measured volume is a single paper's, mostly at room temperature, and other papers' can differ from it by 1 or 2%.", "The starting structure is a measured one from the Crystallography Open Database, with 4 atoms in the primitive cell.", "A method without structure_from relaxed the crystal itself. Its time sums all of its runs on this crystal, with any search of magnetic orders. A method with structure_from starts from that ground state, whose runs its time leaves out, and so does one with relaxed_again_from, which then relaxes the crystal by its own method. Runs on elements and free atoms, which many crystals share, are mostly left out too. Machines differ, so like runs' times can differ severalfold. K-points are counted before symmetry."], "measured": [{"quantity": "enthalpy of formation", "value": 0.19, "conditions": "at 298 K, taken here to be of the form with space group Pm-3m", "source": "quoted by Stevanović et al., Physical Review B, 2012"}, {"quantity": "cohesive energy", "value": 3.66, "conditions": "as an enthalpy, which we made from the first enthalpy of formation above and the elements' measured enthalpies of atomisation at 298 K", "source": "for the elements, Cox et al., CODATA Key Values for Thermodynamics, 1989", "remark": "Vibrations, and the free atoms' spin–orbit coupling, usually put such a value below the cohesive energy that is calculated without them, most of all with light or with heavy elements."}], "calculated": {"the local density approximation": [{"method": "LDA", "program": "our DFT code", "notes": ["Its PAW files were made for PBE, and in tests two programs' LDA formation energies typically differed by 0.01 eV per atom, and by 0.02 in oxides."], "values": {"formation energy": 0.203}, "minus_measured": {"formation energy": 0.013}, "volume_above_measured_percent": -7.1, "vCPU_hours": 0.047, "longest_run": "Our DFT code, LDA relaxation (4 atoms, 4,394 k-points, 4 steps): 9 s on 4 vCPUs (AMD EPYC)"}], "GGAs": [{"method": "AM05", "program": "VASP 6.6.1", "notes": ["H₂ and N₂ may have been run in smaller boxes in this functional, which moves their energies by about 4 and 3 meV per atom."], "values": {"formation energy": 0.317}, "minus_measured": {"formation energy": 0.127}, "volume_above_measured_percent": -3.4}, {"method": "BLYP", "program": "our DFT code", "values": {"formation energy": 0.22}, "minus_measured": {"formation energy": 0.03}, "volume_above_measured_percent": 6.3, "vCPU_hours": 0.026, "longest_run": "Our DFT code, BLYP relaxation (4 atoms, 500 k-points, 6 steps): 6 s on 4 vCPUs (Intel Xeon)"}, {"method": "PBE", "program": "VASP 6.6.1", "values": {"formation energy": 0.295}, "minus_measured": {"formation energy": 0.105}, "volume_above_measured_percent": 1.1}, {"method": "PBE", "program": "our DFT code", "values": {"formation energy": 0.301}, "minus_measured": {"formation energy": 0.111}, "volume_above_measured_percent": 1.1, "vCPU_hours": 0.033, "longest_run": "Our DFT code, PBE single point (4 atoms, 256 k-points, light settings): 5 s on 4 vCPUs (Intel Xeon)"}, {"method": "PBEsol", "program": "our DFT code", "values": {"formation energy": 0.28}, "minus_measured": {"formation energy": 0.09}, "volume_above_measured_percent": -3.8, "vCPU_hours": 0.05, "longest_run": "Our DFT code, PBEsol relaxation (4 atoms, 4,000 k-points, 4 steps): 9 s on 4 vCPUs (AMD EPYC)"}, {"method": "PBEsol", "program": "VASP 6.6.1", "values": {"formation energy": 0.272}, "minus_measured": {"formation energy": 0.082}, "volume_above_measured_percent": -3.5}, {"method": "revPBE", "program": "our DFT code", "values": {"formation energy": 0.343}, "minus_measured": {"formation energy": 0.153}, "volume_above_measured_percent": 3.5, "vCPU_hours": 0.032, "longest_run": "Our DFT code, revPBE single point (4 atoms, 256 k-points, light settings): 5 s on 4 vCPUs (Intel Xeon)"}, {"method": "RPBE", "program": "our DFT code", "values": {"formation energy": 0.342}, "minus_measured": {"formation energy": 0.152}, "volume_above_measured_percent": 4.5, "vCPU_hours": 0.032, "longest_run": "Our DFT code, RPBE single point (4 atoms, 256 k-points, spin-polarised, light settings): 5 s on 4 vCPUs (Intel Xeon)"}], "GGAs with dispersion forces": [{"method": "BEEF-vdW", "program": "VASP 6.6.1", "values": {"formation energy": 0.319}, "minus_measured": {"formation energy": 0.129}, "volume_above_measured_percent": 3.8}, {"method": "optB86b-vdW", "program": "VASP 6.6.1", "values": {"formation energy": 0.258}, "minus_measured": {"formation energy": 0.068}, "volume_above_measured_percent": -0.9}, {"method": "optB88-vdW", "program": "VASP 6.6.1", "values": {"formation energy": 0.221}, "minus_measured": {"formation energy": 0.031}, "volume_above_measured_percent": 0.9}, {"method": "PBE+D3", "program": "our DFT code", "values": {"formation energy": 0.4}, "minus_measured": {"formation energy": 0.21}, "volume_above_measured_percent": -2.5, "vCPU_hours": 0.036, "longest_run": "Our DFT code, PBE+D3 single point with band energies (4 atoms, 500 k-points, bands at 86 k-points): 6 s on 4 vCPUs (Intel Xeon)"}, {"method": "rev-vdW-DF2", "program": "VASP 6.6.1", "values": {"formation energy": 0.252}, "minus_measured": {"formation energy": 0.062}, "volume_above_measured_percent": -0.4}, {"method": "revPBE+D3", "program": "our DFT code", "values": {"formation energy": 0.543}, "minus_measured": {"formation energy": 0.353}, "volume_above_measured_percent": -3.6, "vCPU_hours": 0.052, "longest_run": "Our DFT code, revPBE+D3 relaxation (4 atoms, 4,000 k-points, 4 steps): 16 s on 4 vCPUs (Intel Xeon)"}, {"method": "rVV10", "program": "VASP 6.6.1", "values": {"formation energy": 0.289}, "minus_measured": {"formation energy": 0.099}, "volume_above_measured_percent": 3.0}, {"method": "vdW-DF-cx", "program": "VASP 6.6.1", "values": {"formation energy": 0.282}, "minus_measured": {"formation energy": 0.092}, "volume_above_measured_percent": -2.3}, {"method": "vdW-DF2", "program": "VASP 6.6.1", "values": {"formation energy": 0.203}, "minus_measured": {"formation energy": 0.013}, "volume_above_measured_percent": 10.3}, {"method": "vdW-DF3-opt2", "program": "VASP 6.6.1", "values": {"formation energy": 0.239}, "minus_measured": {"formation energy": 0.049}, "volume_above_measured_percent": -0.9}], "meta-GGAs": [{"method": "LAK", "program": "VASP 6.6.1", "values": {"formation energy": 0.176}, "minus_measured": {"formation energy": -0.014}, "volume_above_measured_percent": 3.5}, {"method": "MS2", "program": "VASP 6.6.1", "values": {"formation energy": 0.378}, "minus_measured": {"formation energy": 0.188}, "volume_above_measured_percent": -3.1}, {"method": "OFR2", "program": "VASP 6.6.1", "notes": ["In our tests this functional took one or more elements, which it isn't run on, to energies that seem too low by over 0.1 eV per atom. A compound could do the same."], "values": {"formation energy": 0.228}, "minus_measured": {"formation energy": 0.038}, "volume_above_measured_percent": -3.0}, {"method": "revTPSS", "program": "VASP 6.6.1", "notes": ["In our tests this functional took one or more elements, which it isn't run on, to energies that seem too low by over 0.1 eV per atom. A compound could do the same."], "values": {"formation energy": 0.448}, "minus_measured": {"formation energy": 0.258}, "volume_above_measured_percent": -2.7}, {"method": "r²SCAN", "program": "our DFT code", "values": {"formation energy": 0.238, "cohesive energy": 3.88}, "minus_measured": {"formation energy": 0.048, "cohesive energy": 0.22}, "volume_above_measured_percent": -2.1, "vCPU_hours": 0.039, "longest_run": "Our DFT code, r²SCAN single point (4 atoms, 256 k-points, spin-polarised): 5 s on 4 vCPUs (AMD EPYC)"}, {"method": "r²SCAN", "program": "VASP 6.6.1", "values": {"formation energy": 0.232, "cohesive energy": 3.88}, "minus_measured": {"formation energy": 0.042, "cohesive energy": 0.22}, "volume_above_measured_percent": -2.2}, {"method": "r²SCAN", "program": "ABINIT 10.8.3", "notes": ["With this program's PAW files, the formation energies of some oxides, nitrides and fluorides lay 0.04 to 0.07 eV per atom from another program's in tests."], "values": {"formation energy": 0.256}, "minus_measured": {"formation energy": 0.066}, "volume_above_measured_percent": -1.6}, {"method": "r²SCAN+D3", "program": "our DFT code", "values": {"formation energy": 0.283}, "minus_measured": {"formation energy": 0.093}, "volume_above_measured_percent": -3.6, "vCPU_hours": 0.033, "longest_run": "Our DFT code, r²SCAN+D3 single point (4 atoms, 256 k-points, spin-polarised): 4 s on 4 vCPUs (AMD EPYC)"}, {"method": "r²SCAN+D4", "program": "our DFT code", "values": {"formation energy": 0.252}, "minus_measured": {"formation energy": 0.062}, "volume_above_measured_percent": -3.1, "vCPU_hours": 0.043, "longest_run": "Our DFT code, r²SCAN+D4 single point with band energies (4 atoms, 500 k-points, bands at 13 k-points): 7 s on 4 vCPUs (Intel Xeon)"}, {"method": "r²SCAN+rVV10", "program": "our DFT code", "values": {"formation energy": 0.247, "cohesive energy": 4.05}, "minus_measured": {"formation energy": 0.057, "cohesive energy": 0.39}, "volume_above_measured_percent": -3.1, "vCPU_hours": 0.04, "longest_run": "Our DFT code, r²SCAN+rVV10 single point with band energies (4 atoms, 500 k-points, bands at 13 k-points): 7 s on 4 vCPUs (Intel Xeon)"}, {"method": "r²SCAN-L", "program": "VASP 6.6.1", "notes": ["In our tests this functional took one or more elements, which it isn't run on, to energies that seem too low by over 0.1 eV per atom. A compound could do the same."], "values": {"formation energy": 0.226}, "minus_measured": {"formation energy": 0.036}, "volume_above_measured_percent": -0.4}, {"method": "SCAN", "program": "VASP 6.6.1", "values": {"formation energy": 0.246}, "minus_measured": {"formation energy": 0.056}, "volume_above_measured_percent": -3.1}], "hybrid functionals": [{"method": "B3LYP", "program": "our DFT code", "values": {"formation energy": 0.133}, "minus_measured": {"formation energy": -0.057}, "volume_above_measured_percent": 4.5, "vCPU_hours": 0.34, "longest_run": "Our DFT code, B3LYP single point (4 atoms, 128 k-points, spin-polarised): 19 s on 16 vCPUs (AMD EPYC)"}, {"method": "HSE06", "program": "our DFT code", "values": {"formation energy": 0.195}, "minus_measured": {"formation energy": 0.005}, "volume_above_measured_percent": 0.4, "vCPU_hours": 0.33, "longest_run": "Our DFT code, HSE06 relaxation (4 atoms, 128 k-points, 5 steps): 16 s on 16 vCPUs (Intel Xeon)"}, {"method": "HSE06+D3", "program": "our DFT code", "values": {"formation energy": 0.326}, "minus_measured": {"formation energy": 0.136}, "volume_above_measured_percent": -3.8, "vCPU_hours": 0.36, "longest_run": "Our DFT code, HSE06+D3 single point (4 atoms, 128 k-points, spin-polarised): 33 s on 16 vCPUs (AMD EPYC)"}, {"method": "HSEsol", "program": "our DFT code", "values": {"formation energy": 0.174}, "minus_measured": {"formation energy": -0.016}, "volume_above_measured_percent": -3.1, "vCPU_hours": 0.52, "longest_run": "Our DFT code, HSEsol relaxation (4 atoms, 128 k-points, 4 steps): 53 s on 16 vCPUs (AMD EPYC)"}, {"method": "PBE0", "program": "our DFT code", "values": {"formation energy": 0.185}, "minus_measured": {"formation energy": -0.005}, "volume_above_measured_percent": 0.4, "vCPU_hours": 0.31, "longest_run": "Our DFT code, PBE0 single point (4 atoms, 128 k-points, spin-polarised): 13 s on 16 vCPUs (Intel Xeon)"}, {"method": "r²SCAN0", "program": "our DFT code", "values": {"formation energy": 0.127}, "minus_measured": {"formation energy": -0.063}, "volume_above_measured_percent": -1.3, "vCPU_hours": 0.27, "longest_run": "Our DFT code, r²SCAN0 single point (4 atoms, 128 k-points): 12 s on 16 vCPUs (Intel Xeon)"}, {"method": "r²SCANh", "program": "our DFT code", "values": {"formation energy": 0.189}, "minus_measured": {"formation energy": -0.001}, "volume_above_measured_percent": -1.7, "vCPU_hours": 0.25, "longest_run": "Our DFT code, r²SCANh single point (4 atoms, 128 k-points, spin-polarised): 9 s on 16 vCPUs (AMD EPYC)"}]}}